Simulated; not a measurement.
{"formula": "SrO2", "space_group": "I4/mmm", "property": "formation and cohesive energy", "units": {"formation energy": "eV per atom", "cohesive energy": "eV per atom"}, "notes": ["A measured enthalpy of formation is usually for about 298 K, and from the elements in their standard states. It includes zero-point motion and the heat that the compound and its elements take up from 0 K, which a calculated formation energy leaves out.", "The measured volume is a single paper's, mostly at room temperature, and other papers' can differ from it by 1 or 2%.", "The starting structure is a measured one from the Crystallography Open Database, with 3 atoms in the primitive cell.", "A method without structure_from relaxed the crystal itself. Its time sums all of its runs on this crystal, with any search of magnetic orders. A method with structure_from starts from that ground state, whose runs its time leaves out, and so does one with relaxed_again_from, which then relaxes the crystal by its own method. Runs on elements and free atoms, which many crystals share, are mostly left out too. Machines differ, so like runs' times can differ severalfold. K-points are counted before symmetry."], "measured": [{"quantity": "enthalpy of formation", "value": -2.189, "conditions": "at room temperature, taken here to be of the form with space group I4/mmm", "source": "quoted by Friedrich et al., arXiv:1811.08952, 2018"}, {"quantity": "cohesive energy", "value": 4.47, "conditions": "as an enthalpy, which we made from the first enthalpy of formation above and the elements' measured enthalpies of atomisation at 298 K", "source": "for the elements, McBride et al., NASA Glenn Coefficients for Calculating Thermodynamic Properties of Individual Species, 2002; Cox et al., CODATA Key Values for Thermodynamics, 1989", "remark": "Vibrations, and the free atoms' spin–orbit coupling, usually put such a value below the cohesive energy that is calculated without them, most of all with light or with heavy elements."}], "calculated": {"learned potentials": [{"method": "MACE-MPA-0 (a learned potential that was trained on PBE), at its own relaxed structure and not DFT's", "program": "UPET 0.3.1; MACE 0.3.16; ASE 3.30", "values": {"formation energy": -1.825}, "minus_measured": {"formation energy": 0.364}, "vCPU_hours": 0.3, "longest_run": "The learned potentials MACE-MPA-0, PET-MAD, PET-OMat and PET-OMATPES, relaxation in each (8 atoms): 48 s on 4 vCPUs (AMD EPYC)", "time_is_shared_with": ["PET-MAD", "PET-OMATPES", "PET-OMat"]}, {"method": "PET-MAD (a learned potential that was trained on r²SCAN), at its own relaxed structure and not DFT's", "program": "UPET 0.3.1; MACE 0.3.16; ASE 3.30", "values": {"formation energy": -2.106}, "minus_measured": {"formation energy": 0.083}, "vCPU_hours": 0.3, "longest_run": "The learned potentials MACE-MPA-0, PET-MAD, PET-OMat and PET-OMATPES, relaxation in each (8 atoms): 48 s on 4 vCPUs (AMD EPYC)", "time_is_shared_with": ["PET-OMATPES", "PET-OMat", "MACE-MPA-0"]}, {"method": "PET-OMat (a learned potential that was trained on PBE), at its own relaxed structure and not DFT's", "program": "UPET 0.3.1; MACE 0.3.16; ASE 3.30", "values": {"formation energy": -1.879}, "minus_measured": {"formation energy": 0.31}, "vCPU_hours": 0.3, "longest_run": "The learned potentials MACE-MPA-0, PET-MAD, PET-OMat and PET-OMATPES, relaxation in each (8 atoms): 48 s on 4 vCPUs (AMD EPYC)", "time_is_shared_with": ["PET-MAD", "PET-OMATPES", "MACE-MPA-0"]}, {"method": "PET-OMATPES (a learned potential that was trained on r²SCAN), at its own relaxed structure and not DFT's", "program": "UPET 0.3.1; MACE 0.3.16; ASE 3.30", "values": {"formation energy": -2.074}, "minus_measured": {"formation energy": 0.115}, "vCPU_hours": 0.3, "longest_run": "The learned potentials MACE-MPA-0, PET-MAD, PET-OMat and PET-OMATPES, relaxation in each (8 atoms): 48 s on 4 vCPUs (AMD EPYC)", "time_is_shared_with": ["PET-MAD", "PET-OMat", "MACE-MPA-0"]}], "the local density approximation": [{"method": "LDA", "program": "our DFT code", "notes": ["Its PAW files were made for PBE, and in tests two programs' LDA formation energies typically differed by 0.01 eV per atom, and by 0.02 in oxides."], "values": {"formation energy": -2.256}, "minus_measured": {"formation energy": -0.067}, "volume_above_measured_percent": -5.4, "vCPU_hours": 0.026, "longest_run": "Our DFT code, LDA relaxation (3 atoms, 245 k-points, 6 steps): 6 s on 4 vCPUs (AMD EPYC)"}], "GGAs": [{"method": "BLYP", "program": "our DFT code", "values": {"formation energy": -1.972}, "minus_measured": {"formation energy": 0.217}, "volume_above_measured_percent": 9.1, "vCPU_hours": 0.032, "longest_run": "Our DFT code, BLYP relaxation (3 atoms, 200 k-points, 7 steps): 7 s on 4 vCPUs (AMD EPYC)"}, {"method": "PBE", "program": "VASP 6.6.1", "values": {"formation energy": -1.874}, "minus_measured": {"formation energy": 0.315}, "volume_above_measured_percent": 5.0}, {"method": "PBE", "program": "our DFT code", "values": {"formation energy": -1.873}, "minus_measured": {"formation energy": 0.316}, "volume_above_measured_percent": 4.9, "vCPU_hours": 0.029, "longest_run": "Our DFT code, PBE single point with band energies (3 atoms, 200 k-points, bands at 115 k-points): 6 s on 4 vCPUs (Intel Xeon)"}, {"method": "PBEsol", "program": "our DFT code", "values": {"formation energy": -1.974}, "minus_measured": {"formation energy": 0.215}, "volume_above_measured_percent": -1.1, "vCPU_hours": 0.028, "longest_run": "Our DFT code, PBEsol relaxation (3 atoms, 200 k-points, 7 steps): 6 s on 4 vCPUs (AMD EPYC)"}, {"method": "PBEsol", "program": "VASP 6.6.1", "values": {"formation energy": -1.979}, "minus_measured": {"formation energy": 0.21}, "volume_above_measured_percent": -0.9}, {"method": "revPBE", "program": "our DFT code", "values": {"formation energy": -1.712}, "minus_measured": {"formation energy": 0.477}, "volume_above_measured_percent": 9.7, "vCPU_hours": 0.032, "longest_run": "Our DFT code, revPBE relaxation (3 atoms, 200 k-points, 7 steps): 7 s on 4 vCPUs (AMD EPYC)", "notes_on_the_results": {"notes": ["Its formation energy is from fcc Sr (space group Fm-3m, ferromagnetic in revPBE, unlike the real metal) and O₂ molecules."]}}, {"method": "RPBE", "program": "our DFT code", "notes": ["Its formation energy is from fcc Sr (space group Fm-3m, ferromagnetic in RPBE, unlike the real metal) and O₂ molecules."], "values": {"formation energy": -1.701}, "minus_measured": {"formation energy": 0.488}, "volume_above_measured_percent": 11.8, "vCPU_hours": 0.034, "longest_run": "Our DFT code, RPBE relaxation (3 atoms, 200 k-points, 7 steps): 6 s on 4 vCPUs (AMD EPYC)"}], "GGAs with dispersion forces": [{"method": "BEEF-vdW", "program": "VASP 6.6.1", "values": {"formation energy": -1.952}, "minus_measured": {"formation energy": 0.237}, "volume_above_measured_percent": 7.5}, {"method": "optB86b-vdW", "program": "VASP 6.6.1", "values": {"formation energy": -2.117}, "minus_measured": {"formation energy": 0.072}, "volume_above_measured_percent": 1.2}, {"method": "optB88-vdW", "program": "VASP 6.6.1", "values": {"formation energy": -2.194}, "minus_measured": {"formation energy": -0.005}, "volume_above_measured_percent": 2.3}, {"method": "PBE+D3", "program": "our DFT code", "values": {"formation energy": -1.991}, "minus_measured": {"formation energy": 0.198}, "volume_above_measured_percent": 1.8, "vCPU_hours": 0.03, "longest_run": "Our DFT code, PBE+D3 single point (3 atoms, 200 k-points, spin-polarised): 5 s on 4 vCPUs (AMD EPYC)"}, {"method": "rev-vdW-DF2", "program": "VASP 6.6.1", "values": {"formation energy": -2.093}, "minus_measured": {"formation energy": 0.096}, "volume_above_measured_percent": 1.5}, {"method": "revPBE+D3", "program": "our DFT code", "values": {"formation energy": -1.928}, "minus_measured": {"formation energy": 0.261}, "volume_above_measured_percent": 3.1, "vCPU_hours": 0.031, "longest_run": "Our DFT code, revPBE+D3 relaxation (3 atoms, 200 k-points, 6 steps): 6 s on 4 vCPUs (AMD EPYC)"}, {"method": "rVV10", "program": "VASP 6.6.1", "values": {"formation energy": -2.115}, "minus_measured": {"formation energy": 0.074}, "volume_above_measured_percent": 3.8}, {"method": "vdW-DF-cx", "program": "VASP 6.6.1", "values": {"formation energy": -2.06}, "minus_measured": {"formation energy": 0.129}, "volume_above_measured_percent": 0.1}, {"method": "vdW-DF2", "program": "VASP 6.6.1", "values": {"formation energy": -2.226}, "minus_measured": {"formation energy": -0.037}, "volume_above_measured_percent": 9.4}, {"method": "vdW-DF3-opt2", "program": "VASP 6.6.1", "values": {"formation energy": -2.133}, "minus_measured": {"formation energy": 0.056}, "volume_above_measured_percent": 0.7}, {"method": "BEEF-vdW, with its ensemble's spread", "program": "VASP 6.6.1", "relaxed_again_from": "r²SCAN", "uncertainty_of_the_calculation": {"formation energy": 0.28}, "values": {"formation energy": -1.952}, "minus_measured": {"formation energy": 0.237}}], "meta-GGAs": [{"method": "LAK", "program": "VASP 6.6.1", "values": {"formation energy": -2.105}, "minus_measured": {"formation energy": 0.084}, "volume_above_measured_percent": 3.8}, {"method": "MS2", "program": "VASP 6.6.1", "values": {"formation energy": -2.011}, "minus_measured": {"formation energy": 0.178}, "volume_above_measured_percent": 1.4}, {"method": "revTPSS", "program": "VASP 6.6.1", "notes": ["In our tests this functional took one or more elements, which it isn't run on, to energies that seem too low by over 0.1 eV per atom. A compound could do the same."], "values": {"formation energy": -1.947}, "minus_measured": {"formation energy": 0.242}, "volume_above_measured_percent": 1.6}, {"method": "r²SCAN", "program": "our DFT code", "notes": ["Its formation energy is from fcc Sr (space group Fm-3m, ferromagnetic in r²SCAN, unlike the real metal; the moments lower it by about 8 meV per atom) and O₂ molecules."], "values": {"formation energy": -2.088, "cohesive energy": 4.58}, "minus_measured": {"formation energy": 0.101, "cohesive energy": 0.11}, "volume_above_measured_percent": 1.2, "vCPU_hours": 0.022, "longest_run": "Our DFT code, r²SCAN single point with band energies (3 atoms, 200 k-points, bands at 114 k-points): 5 s on 4 vCPUs (AMD EPYC)"}, {"method": "r²SCAN", "program": "VASP 6.6.1", "notes": ["Its formation energy is from fcc Sr (space group Fm-3m, ferromagnetic in r²SCAN, unlike the real metal; the moments lower it by about 8 meV per atom) and O₂ molecules."], "values": {"formation energy": -2.093, "cohesive energy": 4.56}, "minus_measured": {"formation energy": 0.096, "cohesive energy": 0.09}, "volume_above_measured_percent": 1.3}, {"method": "r²SCAN", "program": "ABINIT 10.8.3", "notes": ["Its formation energy is from fcc Sr (space group Fm-3m, ferromagnetic in r²SCAN, unlike the real metal; the moments lower it by about 8 meV per atom) and O₂ molecules.", "With this program's PAW files, the formation energies of some oxides, nitrides and fluorides lay 0.04 to 0.07 eV per atom from another program's in tests."], "values": {"formation energy": -2.096}, "minus_measured": {"formation energy": 0.093}, "volume_above_measured_percent": 1.0}, {"method": "r²SCAN+D3", "program": "our DFT code", "notes": ["Its formation energy is from fcc Sr (space group Fm-3m, ferromagnetic in r²SCAN+D3, unlike the real metal; the moments lower it by about 8 meV per atom) and O₂ molecules."], "values": {"formation energy": -2.149}, "minus_measured": {"formation energy": 0.04}, "volume_above_measured_percent": -0.1, "vCPU_hours": 0.027, "longest_run": "Our DFT code, r²SCAN+D3 single point (3 atoms, 200 k-points, spin-polarised): 5 s on 4 vCPUs (AMD EPYC)"}, {"method": "r²SCAN+D4", "program": "our DFT code", "notes": ["Its formation energy is from fcc Sr (space group Fm-3m, ferromagnetic in r²SCAN+D4, unlike the real metal; the moments lower it by about 8 meV per atom) and O₂ molecules."], "values": {"formation energy": -2.132}, "minus_measured": {"formation energy": 0.057}, "volume_above_measured_percent": 0.4, "vCPU_hours": 0.026, "longest_run": "Our DFT code, r²SCAN+D4 single point (3 atoms, 200 k-points, spin-polarised): 5 s on 4 vCPUs (AMD EPYC)"}, {"method": "r²SCAN+rVV10", "program": "our DFT code", "values": {"formation energy": -2.164, "cohesive energy": 4.71}, "minus_measured": {"formation energy": 0.025, "cohesive energy": 0.24}, "volume_above_measured_percent": -0.3, "vCPU_hours": 0.026, "longest_run": "Our DFT code, r²SCAN+rVV10 single point (3 atoms, 200 k-points, spin-polarised): 5 s on 4 vCPUs (AMD EPYC)", "notes_on_the_results": {"notes": ["Its formation energy is from fcc Sr (space group Fm-3m, ferromagnetic in r²SCAN+rVV10, unlike the real metal; the moments lower it by about 8 meV per atom) and O₂ molecules."]}}, {"method": "SCAN", "program": "VASP 6.6.1", "notes": ["Its formation energy is from fcc Sr (space group Fm-3m, ferromagnetic in SCAN, unlike the real metal) and O₂ molecules."], "values": {"formation energy": -2.106}, "minus_measured": {"formation energy": 0.083}, "volume_above_measured_percent": 0.1}], "hybrid functionals": [{"method": "B3LYP", "program": "our DFT code", "values": {"formation energy": -2.049}, "minus_measured": {"formation energy": 0.14}, "volume_above_measured_percent": 5.1, "vCPU_hours": 0.11, "longest_run": "Our DFT code, B3LYP relaxation (3 atoms, 75 k-points, 6 steps): 10 s on 16 vCPUs (AMD EPYC)"}, {"method": "HSE06", "program": "our DFT code", "values": {"formation energy": -1.903}, "minus_measured": {"formation energy": 0.286}, "volume_above_measured_percent": 1.6, "vCPU_hours": 0.066, "longest_run": "Our DFT code, HSE06 relaxation (3 atoms, 75 k-points, 4 steps): 5 s on 16 vCPUs (AMD EPYC)", "notes_on_the_results": {"notes": ["Its formation energy is from fcc Sr (space group Fm-3m, ferromagnetic in the lowest state that our search found in HSE06, unlike the real metal; the moments lower it by about 5 meV per atom) and O₂ molecules."]}}, {"method": "HSE06", "program": "VASP 6.6.1", "values": {"formation energy": -1.909}, "minus_measured": {"formation energy": 0.28}, "volume_above_measured_percent": 1.6}, {"method": "HSE06+D3", "program": "our DFT code", "values": {"formation energy": -2.053}, "minus_measured": {"formation energy": 0.136}, "volume_above_measured_percent": -2.2, "vCPU_hours": 0.07, "longest_run": "Our DFT code, r²SCAN+rVV10 single point (3 atoms, 200 k-points, spin-polarised): 5 s on 4 vCPUs (AMD EPYC)", "notes_on_the_results": {"notes": ["Its formation energy is from fcc Sr (space group Fm-3m, ferromagnetic in the lowest state that our search found in HSE06+D3, unlike the real metal; the moments lower it by about 5 meV per atom) and O₂ molecules."]}}, {"method": "HSEsol", "program": "our DFT code", "values": {"formation energy": -2.005}, "minus_measured": {"formation energy": 0.184}, "volume_above_measured_percent": -2.6, "vCPU_hours": 0.13, "longest_run": "Our DFT code, HSEsol relaxation (3 atoms, 75 k-points, 7 steps): 14 s on 16 vCPUs (Intel Xeon)", "notes_on_the_results": {"notes": ["Its formation energy is from fcc Sr (space group Fm-3m, ferromagnetic in the lowest state that our search found in HSEsol, unlike the real metal) and O₂ molecules."]}}, {"method": "PBE0", "program": "our DFT code", "values": {"formation energy": -1.924}, "minus_measured": {"formation energy": 0.265}, "volume_above_measured_percent": 1.4, "vCPU_hours": 0.081, "longest_run": "Our DFT code, PBE0 relaxation (3 atoms, 75 k-points, 6 steps): 8 s on 16 vCPUs (Intel Xeon)"}, {"method": "r²SCAN0", "program": "our DFT code", "values": {"formation energy": -2.062}, "minus_measured": {"formation energy": 0.127}, "volume_above_measured_percent": -0.6, "vCPU_hours": 0.094, "longest_run": "Our DFT code, r²SCAN0 single point (3 atoms, 128 k-points): 10 s on 16 vCPUs (Intel Xeon)", "notes_on_the_results": {"notes": ["Its formation energy is from fcc Sr (space group Fm-3m, ferromagnetic in the lowest state that our search found in r²SCAN0, unlike the real metal) and O₂ molecules."]}}, {"method": "r²SCANh", "program": "our DFT code", "values": {"formation energy": -2.077}, "minus_measured": {"formation energy": 0.112}, "volume_above_measured_percent": 0.5, "vCPU_hours": 0.08, "longest_run": "Our DFT code, r²SCAN single point with band energies (3 atoms, 200 k-points, bands at 114 k-points): 8 s on 4 vCPUs (Intel Xeon Platinum 8375C)", "notes_on_the_results": {"notes": ["Its formation energy is from fcc Sr (space group Fm-3m, ferromagnetic in the lowest state that our search found in r²SCANh, unlike the real metal; the moments lower it by about 15 meV per atom) and O₂ molecules."]}}], "the RPA": [{"method": "RPA", "program": "VASP 6.6.1", "structure_from": "r²SCAN", "uncertainty_of_the_calculation": {"formation energy": 0.03, "cohesive energy": 0.05}, "notes": ["The RPA's orbitals, r²SCAN's and not PBEsol's, were chosen here partly because they matched measured energies and volumes slightly better, in tests that may have included this crystal."], "values": {"formation energy": -2.17, "cohesive energy": 4.31}, "minus_measured": {"formation energy": 0.02, "cohesive energy": -0.16}}], "quantum Monte Carlo and coupled clusters": [{"method": "AFQMC", "program": "Our DFT code; VASP 6.6.1", "structure_from": "r²SCAN", "uncertainty_of_the_calculation": {"cohesive energy": 0.07}, "notes": ["Our DFT code calculated the energy by auxiliary-field quantum Monte Carlo (AFQMC) for the structure that r²SCAN relaxed, in a supercell of 6 atoms at one k-point, with a basis made from PBEsol's orbitals. VASP carried it to the infinite crystal by the random-phase approximation (RPA) on Hartree–Fock orbitals."], "values": {"cohesive energy": 4.5}, "minus_measured": {"cohesive energy": 0.03}}, {"method": "diffusion Monte Carlo", "program": "QMCPACK 4.4.0; Quantum ESPRESSO 7.5", "structure_from": "r²SCAN", "uncertainty_of_the_calculation": {"cohesive energy": 0.09}, "values": {"cohesive energy": 4.45}, "minus_measured": {"cohesive energy": -0.02}, "notes_on_the_results": {"notes": ["This set-up makes bonds among N, O and F atoms too weak, so the cohesive energy of SrO₂ may be up to 0.11 eV per atom too low, beyond its error."]}}]}, "without_a_value": [{"methods": ["AM05 in VASP"], "why": "It ran, and gave no value of this that we count. Its report says: Elemental O couldn't be calculated in AM05, so there is no formation energy."}, {"methods": ["r²SCAN-L in VASP"], "why": "Our set-up doesn't run it."}, {"methods": ["OFR2 in VASP"], "why": "Our set-up doesn't run it."}]}